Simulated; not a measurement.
{"formula": "Tl", "space_group": "P6_3/mmc", "property": "cell", "units": {"volume": "Å³ per atom", "a": "Å", "c": "Å"}, "notes": ["The measured volume is a single paper's, mostly at room temperature, and other papers' can differ from it by 1 or 2%.", "A calculated cell leaves out zero-point and thermal expansion, unless its method names them.", "The starting structure is a measured one from the Crystallography Open Database, with 2 atoms in the primitive cell.", "A method without structure_from relaxed the crystal itself. Its time sums all of its runs on this crystal, with any search of magnetic orders. A method with structure_from starts from that ground state, whose runs its time leaves out, and so does one with relaxed_again_from, which then relaxes the crystal by its own method. Runs on elements and free atoms, which many crystals share, are mostly left out too. Machines differ, so like runs' times can differ severalfold. K-points are counted before symmetry."], "measured": [{"quantity": "volume", "value": 28.57, "conditions": "at 297 K", "source": "Wyckoff, Crystal Structures, volume 1, 1963; COD 9008519"}, {"quantity": "a", "value": 3.456, "conditions": "at 297 K", "source": "Wyckoff, Crystal Structures, volume 1, 1963; COD 9008519"}, {"quantity": "c", "value": 5.525, "conditions": "at 297 K", "source": "Wyckoff, Crystal Structures, volume 1, 1963; COD 9008519"}], "calculated": {"the local density approximation": [{"method": "LDA", "program": "our DFT code", "values": {"volume": 27.25, "a": 3.407, "c": 5.422}, "minus_measured": {"volume": -1.32, "a": -0.049, "c": -0.103}, "volume_above_measured_percent": -4.6, "vCPU_hours": 0.034, "longest_run": "Our DFT code, LDA relaxation (2 atoms, 2,025 k-points, 6 steps): 17 s on 4 vCPUs (AMD EPYC)"}], "GGAs": [{"method": "AM05", "program": "VASP 6.6.1", "values": {"volume": 29.03, "a": 3.484, "c": 5.522}, "minus_measured": {"volume": 0.46, "a": 0.028, "c": -0.003}, "volume_above_measured_percent": 1.6}, {"method": "BLYP", "program": "our DFT code", "values": {"volume": 35.65, "a": 3.812, "c": 5.667}, "minus_measured": {"volume": 7.08, "a": 0.356, "c": 0.142}, "volume_above_measured_percent": 24.8, "vCPU_hours": 0.048, "longest_run": "Our DFT code, BLYP relaxation (2 atoms, 1,764 k-points, 10 steps): 18 s on 4 vCPUs (Intel Xeon)"}, {"method": "PBE", "program": "our DFT code", "values": {"volume": 31.39, "a": 3.587, "c": 5.633}, "minus_measured": {"volume": 2.82, "a": 0.131, "c": 0.108}, "volume_above_measured_percent": 9.9, "vCPU_hours": 0.041, "longest_run": "Our DFT code, PBE relaxation (2 atoms, 1,764 k-points, 8 steps): 20 s on 4 vCPUs (AMD EPYC)"}, {"method": "PBEsol", "program": "our DFT code", "values": {"volume": 28.57, "a": 3.464, "c": 5.5}, "minus_measured": {"volume": 0.0, "a": 0.008, "c": -0.025}, "volume_above_measured_percent": 0.0, "vCPU_hours": 0.031, "longest_run": "Our DFT code, PBEsol relaxation (2 atoms, 4,332 k-points, 6 steps): 13 s on 4 vCPUs (AMD EPYC)"}, {"method": "revPBE", "program": "our DFT code", "values": {"volume": 32.99, "a": 3.655, "c": 5.704}, "minus_measured": {"volume": 4.42, "a": 0.199, "c": 0.179}, "volume_above_measured_percent": 15.4, "vCPU_hours": 0.024, "longest_run": "Our DFT code, revPBE relaxation (2 atoms, 3,888 k-points, 5 steps): 11 s on 4 vCPUs (AMD EPYC)"}, {"method": "RPBE", "program": "our DFT code", "values": {"volume": 33.68, "a": 3.683, "c": 5.734}, "minus_measured": {"volume": 5.11, "a": 0.227, "c": 0.209}, "volume_above_measured_percent": 17.9, "vCPU_hours": 0.046, "longest_run": "Our DFT code, RPBE relaxation (2 atoms, 1,764 k-points, 9 steps): 23 s on 4 vCPUs (AMD EPYC)"}], "GGAs with dispersion forces": [{"method": "BEEF-vdW", "program": "VASP 6.6.1", "values": {"volume": 33.34, "a": 3.663, "c": 5.738}, "minus_measured": {"volume": 4.77, "a": 0.207, "c": 0.213}, "volume_above_measured_percent": 16.7}, {"method": "optB86b-vdW", "program": "VASP 6.6.1", "values": {"volume": 29.69, "a": 3.512, "c": 5.558}, "minus_measured": {"volume": 1.12, "a": 0.056, "c": 0.033}, "volume_above_measured_percent": 3.9}, {"method": "optB88-vdW", "program": "VASP 6.6.1", "values": {"volume": 30.76, "a": 3.561, "c": 5.604}, "minus_measured": {"volume": 2.19, "a": 0.105, "c": 0.079}, "volume_above_measured_percent": 7.7}, {"method": "PBE+D3", "program": "our DFT code", "values": {"volume": 29.56, "a": 3.504, "c": 5.559}, "minus_measured": {"volume": 0.99, "a": 0.048, "c": 0.034}, "volume_above_measured_percent": 3.4, "vCPU_hours": 0.028, "longest_run": "Our DFT code, PBE+D3 relaxation (2 atoms, 4,332 k-points, 6 steps): 13 s on 4 vCPUs (AMD EPYC)"}, {"method": "rev-vdW-DF2", "program": "VASP 6.6.1", "values": {"volume": 30.06, "a": 3.529, "c": 5.575}, "minus_measured": {"volume": 1.49, "a": 0.073, "c": 0.05}, "volume_above_measured_percent": 5.2}, {"method": "revPBE+D3", "program": "our DFT code", "values": {"volume": 29.42, "a": 3.496, "c": 5.559}, "minus_measured": {"volume": 0.85, "a": 0.04, "c": 0.034}, "volume_above_measured_percent": 3.0, "vCPU_hours": 0.029, "longest_run": "Our DFT code, revPBE+D3 relaxation (2 atoms, 4,332 k-points, 6 steps): 12 s on 4 vCPUs (AMD EPYC)"}, {"method": "rVV10", "program": "VASP 6.6.1", "values": {"volume": 31.47, "a": 3.587, "c": 5.65}, "minus_measured": {"volume": 2.9, "a": 0.131, "c": 0.125}, "volume_above_measured_percent": 10.1}, {"method": "vdW-DF-cx", "program": "VASP 6.6.1", "values": {"volume": 28.8, "a": 3.473, "c": 5.513}, "minus_measured": {"volume": 0.23, "a": 0.017, "c": -0.012}, "volume_above_measured_percent": 0.8}, {"method": "vdW-DF2", "program": "VASP 6.6.1", "values": {"volume": 36.37, "a": 3.765, "c": 5.926}, "minus_measured": {"volume": 7.8, "a": 0.309, "c": 0.401}, "volume_above_measured_percent": 27.3}, {"method": "vdW-DF3-opt2", "program": "VASP 6.6.1", "values": {"volume": 29.81, "a": 3.518, "c": 5.562}, "minus_measured": {"volume": 1.24, "a": 0.062, "c": 0.037}, "volume_above_measured_percent": 4.3}], "meta-GGAs": [{"method": "LAK", "program": "VASP 6.6.1", "values": {"volume": 35.69, "a": 3.736, "c": 5.903}, "minus_measured": {"volume": 7.12, "a": 0.28, "c": 0.378}, "volume_above_measured_percent": 24.9}, {"method": "MS2", "program": "VASP 6.6.1", "values": {"volume": 28.48, "a": 3.459, "c": 5.499}, "minus_measured": {"volume": -0.09, "a": 0.003, "c": -0.026}, "volume_above_measured_percent": -0.3}, {"method": "OFR2", "program": "VASP 6.6.1", "values": {"volume": 28.9, "a": 3.483, "c": 5.502}, "minus_measured": {"volume": 0.33, "a": 0.027, "c": -0.023}, "volume_above_measured_percent": 1.2}, {"method": "revTPSS", "program": "VASP 6.6.1", "values": {"volume": 28.63, "a": 3.463, "c": 5.514}, "minus_measured": {"volume": 0.06, "a": 0.007, "c": -0.011}, "volume_above_measured_percent": 0.2}, {"method": "r²SCAN", "program": "our DFT code", "values": {"volume": 30.1, "a": 3.54, "c": 5.548}, "minus_measured": {"volume": 1.53, "a": 0.084, "c": 0.023}, "volume_above_measured_percent": 5.3, "vCPU_hours": 0.062, "longest_run": "Our DFT code, r²SCAN relaxation (2 atoms, 4,332 k-points, 6 steps): 25 s on 4 vCPUs (AMD EPYC)"}, {"method": "r²SCAN", "program": "VASP 6.6.1", "values": {"volume": 30.1, "a": 3.535, "c": 5.563}, "minus_measured": {"volume": 1.53, "a": 0.079, "c": 0.038}, "volume_above_measured_percent": 5.3}, {"method": "r²SCAN+D3", "program": "our DFT code", "values": {"volume": 29.31, "a": 3.501, "c": 5.522}, "minus_measured": {"volume": 0.74, "a": 0.045, "c": -0.003}, "volume_above_measured_percent": 2.6, "vCPU_hours": 0.038, "longest_run": "Our DFT code, r²SCAN+D3 relaxation (2 atoms, 4,332 k-points, 6 steps): 17 s on 4 vCPUs (AMD EPYC)"}, {"method": "r²SCAN+D4", "program": "our DFT code", "values": {"volume": 29.58, "a": 3.514, "c": 5.532}, "minus_measured": {"volume": 1.01, "a": 0.058, "c": 0.007}, "volume_above_measured_percent": 3.5, "vCPU_hours": 0.08, "longest_run": "Our DFT code, r²SCAN+D4 relaxation (2 atoms, 4,332 k-points, 6 steps): 45 s on 4 vCPUs (AMD EPYC)"}, {"method": "r²SCAN+rVV10", "program": "our DFT code", "values": {"volume": 29.03, "a": 3.487, "c": 5.513}, "minus_measured": {"volume": 0.46, "a": 0.031, "c": -0.012}, "volume_above_measured_percent": 1.6, "vCPU_hours": 0.084, "longest_run": "Our DFT code, r²SCAN+rVV10 relaxation (2 atoms, 1,764 k-points, 8 steps): 19 s on 4 vCPUs (AMD EPYC)"}, {"method": "SCAN", "program": "VASP 6.6.1", "values": {"volume": 29.57, "a": 3.519, "c": 5.514}, "minus_measured": {"volume": 1.0, "a": 0.063, "c": -0.011}, "volume_above_measured_percent": 3.5}], "hybrid functionals": [{"method": "B3LYP", "program": "our DFT code", "values": {"volume": 33.34, "a": 3.692, "c": 5.648}, "minus_measured": {"volume": 4.77, "a": 0.236, "c": 0.123}, "volume_above_measured_percent": 16.7, "vCPU_hours": 0.56, "longest_run": "Our DFT code, B3LYP relaxation (2 atoms, 847 k-points, 5 steps): 1.9 min on 16 vCPUs (AMD EPYC)"}, {"method": "HSE06", "program": "our DFT code", "values": {"volume": 30.2, "a": 3.559, "c": 5.505}, "minus_measured": {"volume": 1.63, "a": 0.103, "c": -0.02}, "volume_above_measured_percent": 5.7, "vCPU_hours": 0.29, "longest_run": "Our DFT code, HSE06 relaxation (2 atoms, 847 k-points, 4 steps): 51 s on 16 vCPUs (AMD EPYC)"}, {"method": "HSE06+D3", "program": "our DFT code", "values": {"volume": 27.7, "a": 3.45, "c": 5.375}, "minus_measured": {"volume": -0.87, "a": -0.006, "c": -0.15}, "volume_above_measured_percent": -3.1, "vCPU_hours": 0.35, "longest_run": "Our DFT code, HSE06+D3 relaxation (2 atoms, 847 k-points, 5 steps): 62 s on 16 vCPUs (AMD EPYC)"}, {"method": "HSEsol", "program": "our DFT code", "values": {"volume": 28.46, "a": 3.486, "c": 5.408}, "minus_measured": {"volume": -0.11, "a": 0.03, "c": -0.117}, "volume_above_measured_percent": -0.4, "vCPU_hours": 0.38, "longest_run": "Our DFT code, HSEsol relaxation (2 atoms, 847 k-points, 5 steps): 74 s on 16 vCPUs (AMD EPYC)"}, {"method": "PBE0", "program": "our DFT code", "values": {"volume": 30.04, "a": 3.552, "c": 5.499}, "minus_measured": {"volume": 1.47, "a": 0.096, "c": -0.026}, "volume_above_measured_percent": 5.1, "vCPU_hours": 0.55, "longest_run": "Our DFT code, PBE0 relaxation (2 atoms, 847 k-points, 4 steps): 1.9 min on 16 vCPUs (AMD EPYC)"}, {"method": "r²SCAN0", "program": "our DFT code", "values": {"volume": 29.57, "a": 3.536, "c": 5.462}, "minus_measured": {"volume": 1.0, "a": 0.08, "c": -0.063}, "volume_above_measured_percent": 3.5, "vCPU_hours": 0.58, "longest_run": "Our DFT code, r²SCAN0 relaxation (2 atoms, 847 k-points, 4 steps): 1.9 min on 16 vCPUs (AMD EPYC)"}, {"method": "r²SCANh", "program": "our DFT code", "values": {"volume": 29.82, "a": 3.547, "c": 5.473}, "minus_measured": {"volume": 1.25, "a": 0.091, "c": -0.052}, "volume_above_measured_percent": 4.3, "vCPU_hours": 0.46, "longest_run": "Our DFT code, r²SCANh relaxation (2 atoms, 847 k-points, 4 steps): 91 s on 16 vCPUs (AMD EPYC)"}]}}